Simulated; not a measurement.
{"formula": "ZnFe2O4", "space_group": "Fd-3m", "property": "heat capacity and entropy", "units": {"heat capacity": "J/(K·mol of atoms)", "standard entropy": "J/(K·mol of atoms)"}, "notes": ["A measured heat capacity is at constant pressure, and so tends to lie above one at constant volume. It also includes any share of the spins and of the conduction electrons.", "A measured entropy includes any share of the spins and of the conduction electrons, and what expansion adds, which a value at a fixed volume leaves out.", "The starting structure is a measured one from the Crystallography Open Database, with 14 atoms in the primitive cell.", "The ground states with a U are in r²SCAN+U (U = 2.5 eV on Fe).", "Each ground state has the lowest of a few collinear magnetic orders, which needn't be the real crystal's.", "A method without structure_from relaxed the crystal itself. Its time sums all of its runs on this crystal, with any search of magnetic orders. A method with structure_from starts from that ground state, whose runs its time leaves out, and so does one with relaxed_again_from, which then relaxes the crystal by its own method. Runs on elements and free atoms, which many crystals share, are mostly left out too. Machines differ, so like runs' times can differ severalfold. K-points are counted before symmetry."], "measured": [{"quantity": "heat capacity", "value": 19.72, "conditions": "by adiabatic calorimetry", "source": "Westrum and Grimes, Journal of Physics and Chemistry of Solids, 1957"}, {"quantity": "standard entropy", "value": 21.52, "conditions": "by adiabatic calorimetry", "source": "Westrum and Grimes, Journal of Physics and Chemistry of Solids, 1957"}], "calculated": {"learned potentials": [{"method": "PET-OMat", "program": "the learned potential PET-OMat", "relaxed_again_from": "r²SCAN+U", "calculation": "harmonic phonons in a learned potential", "qualified_as": {"heat capacity": "harmonic, at constant volume, on a structure that the potential relaxed and DFT didn't, at 298 K", "standard entropy": "harmonic, on a structure that the potential relaxed and DFT didn't, at 298 K"}, "values": {"heat capacity": 19.6, "standard entropy": 18.7}, "minus_measured": {"heat capacity": -0.1, "standard entropy": -2.8}, "vCPU_hours": 0.047, "longest_run": "phonopy, phonon spectrum and thermal properties from given force constants (14 atoms): 2 s on 4 vCPUs (Intel Xeon)"}, {"method": "PET-OMat, quasi-harmonic to first order, at constant pressure, on a structure that the potential relaxed and DFT didn't, at 300 K", "program": "the learned potential PET-OMat", "relaxed_again_from": "r²SCAN+U", "calculation": "quasi-harmonic phonons in a learned potential", "values": {"heat capacity": 20.0}, "minus_measured": {"heat capacity": 0.3}, "vCPU_hours": 0.094, "longest_run": "The learned potential PET-OMat, relaxation, and quasi-harmonic phonons in supercells (14-atom unit cell): 75 s on 4 vCPUs (AMD EPYC)"}], "GGAs": [{"method": "PBEsol", "program": "dft", "relaxed_again_from": "r²SCAN+U", "calculation": "harmonic phonons", "magnetic_order_of_its_ground_state": "antiferromagnetic", "qualified_as": {"heat capacity": "harmonic, at constant volume, at 298 K, on the crystal relaxed again in that", "standard entropy": "harmonic, at 298 K, on the crystal relaxed again in that"}, "values": {"heat capacity": 20.6, "standard entropy": 21.9}, "minus_measured": {"heat capacity": 0.9, "standard entropy": 0.4}, "vCPU_hours": 323, "longest_run": "PBEsol single point (56 atoms, 144 k-points, spin-polarised): 63 min on 16 vCPUs (Intel Xeon)"}], "functionals with a Hubbard U": [{"method": "r²SCAN+U", "program": "dft", "structure_from": "r²SCAN+U", "calculation": "harmonic phonons", "magnetic_order_of_its_ground_state": "antiferromagnetic", "qualified_as": {"heat capacity": "harmonic, at constant volume, at 298 K", "standard entropy": "harmonic, at 298 K"}, "values": {"heat capacity": 19.4, "standard entropy": 18.2}, "minus_measured": {"heat capacity": -0.3, "standard entropy": -3.3}, "vCPU_hours": 117, "longest_run": "r²SCAN+U single point (56 atoms, 54 k-points, spin-polarised): 20 min on 16 vCPUs (Intel Xeon)"}, {"method": "r²SCAN+U, quasi-harmonic to first order, at constant pressure, with the electrons' part, if any, at 300 K", "program": "The DFT code; the learned potential PET-OMat", "structure_from": "r²SCAN+U", "calculation": "quasi-harmonic phonons", "magnetic_order_of_its_ground_state": "antiferromagnetic", "notes": ["Learned potentials only chose its wavevectors and screened its stability."], "values": {"heat capacity": 19.6}, "minus_measured": {"heat capacity": -0.1}, "vCPU_hours": 13, "longest_run": "r²SCAN+U single point (28 atoms, 72 k-points, spin-polarised): 5.0 min on 16 vCPUs (Intel Xeon)"}]}, "without_a_value": [{"methods": ["quasi-harmonic phonons (functional: PBEsol)"], "why": "It ran, and gave no value of this that we count. Its report says: The expansion isn't settled, since in at least one of its runs a moment ended 0.3 μB from its value in the relaxed crystal, because either the moments are delicate or that run settled in another magnetic state."}, {"methods": ["quasi-harmonic phonons in a learned potential (potential: PET-MAD)", "harmonic phonons in a learned potential (potential: PET-MAD)"], "why": "Our set-up doesn't run it: PET-MAD learned from calculations without spin."}, {"methods": ["quasi-harmonic phonons in a learned potential (potential: PET-OMAD)", "harmonic phonons in a learned potential (potential: PET-OMAD)"], "why": "Our set-up doesn't run it: PET-OMAD learned from calculations without spin."}]}